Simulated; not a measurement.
{"formula": "MnPtSn", "space_group": "F-43m", "property": "magnetic order and moments", "units": {"net spin moment": "μB per formula unit"}, "notes": ["A measured moment includes the orbital part, which a calculation without spin–orbit coupling leaves out.", "The measured volume is a single paper's, mostly at room temperature, and other papers' can differ from it by 1 or 2%.", "The starting structure is a measured one from the Crystallography Open Database, with 3 atoms in the primitive cell.", "Each ground state has the lowest of a few collinear magnetic orders, which needn't be the real crystal's.", "A method without structure_from relaxed the crystal itself. Its time sums all of its runs on this crystal, with any search of magnetic orders. A method with structure_from starts from that ground state, whose runs its time leaves out, and so does one with relaxed_again_from, which then relaxes the crystal by its own method. Runs on elements and free atoms, which many crystals share, are mostly left out too. Machines differ, so like runs' times can differ severalfold. K-points are counted before symmetry."], "measured": [{"quantity": "net moment", "value": 3.42, "source": "quoted by Shahjahan et al., Journal of Bangladesh Academy of Sciences, 2021"}], "calculated": {"the local density approximation": [{"method": "LDA, of the spins alone", "program": "our DFT code", "values": {"net spin moment": 3.31}, "minus_measured": {"net spin moment": -0.11}, "volume_above_measured_percent": -10.1, "magnetic_order": "ferromagnetic", "vCPU_hours": 0.37, "longest_run": "Our DFT code, LDA single point (12 atoms, 432 k-points, spin-polarised): 37 s on 4 vCPUs (Intel Xeon)"}], "GGAs": [{"method": "AM05, of the spins alone", "program": "VASP 6.6.1", "values": {"net spin moment": 3.54}, "minus_measured": {"net spin moment": 0.12}, "volume_above_measured_percent": -6.9, "magnetic_order": "ferromagnetic"}, {"method": "BLYP, of the spins alone", "program": "our DFT code", "values": {"net spin moment": 3.72}, "minus_measured": {"net spin moment": 0.3}, "volume_above_measured_percent": 3.3, "magnetic_order": "ferromagnetic", "vCPU_hours": 0.43, "longest_run": "Our DFT code, BLYP relaxation (3 atoms, 15×15×15 k-mesh, spin-polarised, 4 steps): 35 s on 4 vCPUs (Intel Xeon)"}, {"method": "PBE, of the spins alone", "program": "VASP 6.6.1", "values": {"net spin moment": 3.65}, "minus_measured": {"net spin moment": 0.23}, "volume_above_measured_percent": -2.2, "magnetic_order": "ferromagnetic"}, {"method": "PBE, of the spins alone", "program": "our DFT code", "values": {"net spin moment": 3.68}, "minus_measured": {"net spin moment": 0.26}, "volume_above_measured_percent": -2.2, "magnetic_order": "ferromagnetic", "vCPU_hours": 0.36, "longest_run": "Our DFT code, PBE single point (12 atoms, 128 k-points, spin-polarised, light settings): 38 s on 4 vCPUs (Intel Xeon)"}, {"method": "PBEsol, of the spins alone", "program": "our DFT code", "values": {"net spin moment": 3.55}, "minus_measured": {"net spin moment": 0.13}, "volume_above_measured_percent": -6.7, "magnetic_order": "ferromagnetic", "vCPU_hours": 0.25, "longest_run": "Our DFT code, PBEsol single point (12 atoms, 432 k-points, spin-polarised): 37 s on 4 vCPUs (Intel Xeon)"}, {"method": "PBEsol, of the spins alone", "program": "VASP 6.6.1", "values": {"net spin moment": 3.54}, "minus_measured": {"net spin moment": 0.12}, "volume_above_measured_percent": -6.7, "magnetic_order": "ferromagnetic"}, {"method": "revPBE, of the spins alone", "program": "our DFT code", "values": {"net spin moment": 3.77}, "minus_measured": {"net spin moment": 0.35}, "volume_above_measured_percent": 0.0, "magnetic_order": "ferromagnetic", "vCPU_hours": 0.34, "longest_run": "Our DFT code, revPBE relaxation (3 atoms, 15×15×15 k-mesh, spin-polarised, 4 steps): 33 s on 4 vCPUs (Intel Xeon)"}, {"method": "RPBE, of the spins alone", "program": "our DFT code", "values": {"net spin moment": 3.8}, "minus_measured": {"net spin moment": 0.38}, "volume_above_measured_percent": 0.8, "magnetic_order": "ferromagnetic", "vCPU_hours": 1.4, "longest_run": "Our DFT code, RPBE relaxation (12 atoms, 169 k-points, spin-polarised, 5 steps): 2.0 min on 16 vCPUs (AMD EPYC)"}], "GGAs with dispersion forces": [{"method": "BEEF-vdW, of the spins alone", "program": "VASP 6.6.1", "caution": "Some of these results are doubtful; see the notes after them.", "values": {"net spin moment": 3.88}, "minus_measured": {"net spin moment": 0.46}, "volume_above_measured_percent": 1.1, "magnetic_order": "ferromagnetic", "notes_on_the_results": {"notes": ["By our own fit to the orders' energies, the couplings compete. So a non-collinear order, which this search leaves out, may be lower."]}}, {"method": "optB86b-vdW, of the spins alone", "program": "VASP 6.6.1", "values": {"net spin moment": 3.61}, "minus_measured": {"net spin moment": 0.19}, "volume_above_measured_percent": -4.5, "magnetic_order": "ferromagnetic"}, {"method": "optB88-vdW, of the spins alone", "program": "VASP 6.6.1", "values": {"net spin moment": 3.63}, "minus_measured": {"net spin moment": 0.21}, "volume_above_measured_percent": -2.6, "magnetic_order": "ferromagnetic"}, {"method": "PBE+D3, of the spins alone", "program": "our DFT code", "values": {"net spin moment": 3.59}, "minus_measured": {"net spin moment": 0.17}, "volume_above_measured_percent": -5.4, "magnetic_order": "ferromagnetic", "vCPU_hours": 0.27, "longest_run": "Our DFT code, PBE+D3 single point (12 atoms, 432 k-points, spin-polarised): 57 s on 4 vCPUs (Intel Xeon)"}, {"method": "rev-vdW-DF2, of the spins alone", "program": "VASP 6.6.1", "values": {"net spin moment": 3.6}, "minus_measured": {"net spin moment": 0.18}, "volume_above_measured_percent": -4.2, "magnetic_order": "ferromagnetic"}, {"method": "revPBE+D3, of the spins alone", "program": "our DFT code", "values": {"net spin moment": 3.59}, "minus_measured": {"net spin moment": 0.17}, "volume_above_measured_percent": -6.2, "magnetic_order": "ferromagnetic", "vCPU_hours": 0.35, "longest_run": "Our DFT code, revPBE+D3 single point (12 atoms, 128 k-points, spin-polarised, light settings): 26 s on 4 vCPUs (Intel Xeon)"}, {"method": "rVV10, of the spins alone", "program": "VASP 6.6.1", "values": {"net spin moment": 3.61}, "minus_measured": {"net spin moment": 0.19}, "volume_above_measured_percent": -0.1, "magnetic_order": "ferromagnetic"}, {"method": "vdW-DF-cx, of the spins alone", "program": "VASP 6.6.1", "values": {"net spin moment": 3.6}, "minus_measured": {"net spin moment": 0.18}, "volume_above_measured_percent": -5.8, "magnetic_order": "ferromagnetic"}, {"method": "vdW-DF2, of the spins alone", "program": "VASP 6.6.1", "values": {"net spin moment": 3.81}, "minus_measured": {"net spin moment": 0.39}, "volume_above_measured_percent": 7.5, "magnetic_order": "ferromagnetic"}, {"method": "vdW-DF3-opt2, of the spins alone", "program": "VASP 6.6.1", "values": {"net spin moment": 3.59}, "minus_measured": {"net spin moment": 0.17}, "volume_above_measured_percent": -4.6, "magnetic_order": "ferromagnetic"}], "meta-GGAs": [{"method": "LAK, of the spins alone", "program": "VASP 6.6.1", "values": {"net spin moment": 3.93}, "minus_measured": {"net spin moment": 0.51}, "volume_above_measured_percent": 2.6, "magnetic_order": "ferromagnetic"}, {"method": "MS2, of the spins alone", "program": "VASP 6.6.1", "notes": ["In our tests on magnetic metals, MS2's runs in VASP on one structure settled in states up to 0.17 eV per atom apart."], "caution": "Some of these results are doubtful; see the notes after them.", "values": {"net spin moment": 3.95}, "minus_measured": {"net spin moment": 0.53}, "volume_above_measured_percent": -3.9, "magnetic_order": "ferromagnetic", "notes_on_the_results": {"notes": ["By our own fit to the orders' energies, the couplings compete. So a non-collinear order, which this search leaves out, may be lower."]}}, {"method": "r²SCAN+D3, of the spins alone", "program": "our DFT code", "notes": ["In our tests, without D3, r²SCAN made most magnetic metals' net moments too large, a few by over half. A weak moment can be several times too large, and even a large one may not be real."], "caution": "Some of these results are doubtful; see the notes after them.", "values": {"net spin moment": 3.92}, "minus_measured": {"net spin moment": 0.5}, "volume_above_measured_percent": -4.1, "magnetic_order": "ferromagnetic", "vCPU_hours": 0.48, "longest_run": "Our DFT code, r²SCAN+D3 single point with band energies (3 atoms, 16×16×16 k-mesh, bands at 132 k-points, spin-polarised): 25 s on 4 vCPUs (Intel Xeon)", "notes_on_the_results": {"notes": ["D3's coefficients change steeply with this crystal's size, which may have given it a false cell, energy, modulus or magnetic order."]}}, {"method": "r²SCAN+D4, of the spins alone", "program": "our DFT code", "notes": ["In our tests, without D4, r²SCAN made most magnetic metals' net moments too large, a few by over half. A weak moment can be several times too large, and even a large one may not be real."], "values": {"net spin moment": 3.93}, "minus_measured": {"net spin moment": 0.51}, "volume_above_measured_percent": -3.6, "magnetic_order": "ferromagnetic", "vCPU_hours": 0.54, "longest_run": "Our DFT code, r²SCAN+D4 single point (12 atoms, 1,024 k-points, spin-polarised): 32 s on 16 vCPUs (Intel Xeon)"}, {"method": "r²SCAN+rVV10, of the spins alone", "program": "our DFT code", "notes": ["In our tests, without rVV10, r²SCAN made most magnetic metals' net moments too large, a few by over half. A weak moment can be several times too large, and even a large one may not be real."], "values": {"net spin moment": 3.93}, "minus_measured": {"net spin moment": 0.51}, "volume_above_measured_percent": -3.9, "magnetic_order": "ferromagnetic", "vCPU_hours": 0.56, "longest_run": "Our DFT code, r²SCAN+rVV10 single point (12 atoms, 1,024 k-points, spin-polarised): 28 s on 16 vCPUs (Intel Xeon)"}, {"method": "r²SCAN, of the spins alone", "program": "our DFT code", "notes": ["In our tests r²SCAN made most magnetic metals' net moments too large, a few by over half. A weak moment can be several times too large, and even a large one may not be real."], "values": {"net spin moment": 3.96}, "minus_measured": {"net spin moment": 0.54}, "volume_above_measured_percent": -2.7, "magnetic_order": "ferromagnetic", "vCPU_hours": 0.61, "longest_run": "Our DFT code, r²SCAN single point (12 atoms, 1,024 k-points, spin-polarised): 37 s on 16 vCPUs (Intel Xeon)"}, {"method": "r²SCAN, of the spins alone", "program": "VASP 6.6.1", "notes": ["In our tests r²SCAN made most magnetic metals' net moments too large, a few by over half. A weak moment can be several times too large, and even a large one may not be real."], "caution": "Some of these results are doubtful; see the notes after them.", "values": {"net spin moment": 4.0}, "minus_measured": {"net spin moment": 0.58}, "volume_above_measured_percent": -2.4, "magnetic_order": "ferromagnetic", "notes_on_the_results": {"notes": ["By our own fit to the orders' energies, the couplings compete. So a non-collinear order, which this search leaves out, may be lower."]}}, {"method": "r²SCAN, of the spins alone", "program": "ABINIT 10.8.3", "notes": ["In our tests r²SCAN made most magnetic metals' net moments too large, a few by over half. A weak moment can be several times too large, and even a large one may not be real."], "values": {"net spin moment": 3.99}, "minus_measured": {"net spin moment": 0.57}, "volume_above_measured_percent": -2.4, "magnetic_order": "ferromagnetic"}, {"method": "SCAN, of the spins alone", "program": "VASP 6.6.1", "values": {"net spin moment": 4.06}, "minus_measured": {"net spin moment": 0.64}, "volume_above_measured_percent": -4.4, "magnetic_order": "ferromagnetic"}], "hybrid functionals": [{"method": "B3LYP, of the spins alone", "program": "our DFT code", "notes": ["In a magnetic alloy or element, B3LYP has several states of the d orbitals, and one of lower symmetry may lie below this one. In our tests in HSE06 one did in four of eight such metals, by 0.04 to 0.21 eV per atom. Opposed spins can themselves lower the symmetry and reach such a state, so the difference between the two orders may be off by as much."], "values": {"net spin moment": 4.43}, "minus_measured": {"net spin moment": 1.01}, "volume_above_measured_percent": 3.9, "magnetic_order": "ferromagnetic, undecided", "vCPU_hours": 23, "longest_run": "Our DFT code, B3LYP relaxation (12 atoms, 128 k-points, spin-polarised, 5 steps): 24 min on 32 vCPUs (Intel Xeon)"}, {"method": "HSE06+D3, of the spins alone", "program": "our DFT code", "notes": ["In a magnetic alloy or element, HSE06+D3 has several states of the d orbitals, and one of lower symmetry may lie below this one. In our tests in HSE06 one did in four of eight such metals, by 0.04 to 0.21 eV per atom. Opposed spins can themselves lower the symmetry and reach such a state, so the difference between the two orders may be off by as much."], "caution": "Some of these results are doubtful; see the notes after them.", "values": {"net spin moment": 4.37}, "minus_measured": {"net spin moment": 0.95}, "volume_above_measured_percent": -4.3, "magnetic_order": "ferromagnetic, undecided", "vCPU_hours": 12, "longest_run": "Our DFT code, HSE06+D3 relaxation (12 atoms, 128 k-points, spin-polarised, 4 steps): 11 min on 32 vCPUs (AMD EPYC)", "notes_on_the_results": {"notes": ["D3's coefficients change steeply with this crystal's size, which may have given it a false cell, energy, modulus or magnetic order."]}}, {"method": "HSE06, of the spins alone", "program": "our DFT code", "notes": ["In a magnetic alloy or element, HSE06 has several states of the d orbitals, and one of lower symmetry may lie below this one. In our tests in HSE06 one did in four of eight such metals, by 0.04 to 0.21 eV per atom. Opposed spins can themselves lower the symmetry and reach such a state, so the difference between the two orders may be off by as much."], "values": {"net spin moment": 4.4}, "minus_measured": {"net spin moment": 0.98}, "volume_above_measured_percent": -0.4, "magnetic_order": "ferromagnetic, undecided", "vCPU_hours": 12, "longest_run": "Our DFT code, HSE06 relaxation (12 atoms, 128 k-points, spin-polarised, 4 steps): 11 min on 32 vCPUs (Intel Xeon)"}, {"method": "HSEsol, of the spins alone", "program": "our DFT code", "notes": ["In a magnetic alloy or element, HSEsol has several states of the d orbitals, and one of lower symmetry may lie below this one. In our tests in HSE06 one did in four of eight such metals, by 0.04 to 0.21 eV per atom. Opposed spins can themselves lower the symmetry and reach such a state, so the difference between the two orders may be off by as much."], "values": {"net spin moment": 4.39}, "minus_measured": {"net spin moment": 0.97}, "volume_above_measured_percent": -3.1, "magnetic_order": "ferromagnetic, undecided", "vCPU_hours": 16, "longest_run": "Our DFT code, HSEsol relaxation (12 atoms, 128 k-points, spin-polarised, 4 steps): 17 min on 32 vCPUs (Intel Xeon)"}, {"method": "PBE0, of the spins alone", "program": "our DFT code", "notes": ["In a magnetic alloy or element, PBE0 has several states of the d orbitals, and one of lower symmetry may lie below this one. In our tests in HSE06 one did in four of eight such metals, by 0.04 to 0.21 eV per atom. Opposed spins can themselves lower the symmetry and reach such a state, so the difference between the two orders may be off by as much."], "values": {"net spin moment": 4.41}, "minus_measured": {"net spin moment": 0.99}, "volume_above_measured_percent": -0.4, "magnetic_order": "ferromagnetic, undecided", "vCPU_hours": 21, "longest_run": "Our DFT code, PBE0 relaxation (12 atoms, 128 k-points, spin-polarised, 4 steps): 22 min on 32 vCPUs (AMD EPYC)"}, {"method": "r²SCAN0, of the spins alone", "program": "our DFT code", "notes": ["In a magnetic alloy or element, r²SCAN0 has several states of the d orbitals, and one of lower symmetry may lie below this one. In our tests in HSE06 one did in four of eight such metals, by 0.04 to 0.21 eV per atom. Opposed spins can themselves lower the symmetry and reach such a state, so the difference between the two orders may be off by as much."], "values": {"net spin moment": 4.41}, "minus_measured": {"net spin moment": 0.99}, "volume_above_measured_percent": -1.2, "magnetic_order": "ferromagnetic, undecided", "vCPU_hours": 25, "longest_run": "Our DFT code, r²SCAN0 relaxation (12 atoms, 128 k-points, spin-polarised, 4 steps): 20 min on 32 vCPUs (Intel Xeon)"}, {"method": "r²SCANh, of the spins alone", "program": "our DFT code", "notes": ["In a magnetic alloy or element, r²SCANh has several states of the d orbitals, and one of lower symmetry may lie below this one. In our tests in HSE06 one did in four of eight such metals, by 0.04 to 0.21 eV per atom. Opposed spins can themselves lower the symmetry and reach such a state, so the difference between the two orders may be off by as much."], "values": {"net spin moment": 4.29}, "minus_measured": {"net spin moment": 0.87}, "volume_above_measured_percent": -1.6, "magnetic_order": "ferromagnetic, undecided", "vCPU_hours": 12, "longest_run": "Our DFT code, r²SCANh relaxation (12 atoms, 128 k-points, spin-polarised, 4 steps): 13 min on 32 vCPUs (Intel Xeon)"}]}, "without_a_value": [{"methods": ["PBE+U in our DFT code"], "why": "Our set-up doesn't run it: PBE+U's Hubbard U and elements' energies were fitted to oxides, and don't hold in an alloy."}, {"methods": ["revTPSS in VASP"], "why": "Our set-up doesn't run it."}, {"methods": ["r²SCAN-L in VASP"], "why": "Our set-up doesn't run it."}, {"methods": ["OFR2 in VASP"], "why": "It gave no result. The electrons did not reach self-consistency."}]}